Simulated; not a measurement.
{"formula": "SrAl2O4", "space_group": "P2_1", "property": "cell", "units": {"volume": "Å³ per atom", "a": "Å", "b": "Å", "c": "Å", "β": "degrees"}, "notes": ["The measured volume is a single paper's, mostly at room temperature, and other papers' can differ from it by 1 or 2%.", "A calculated cell leaves out zero-point and thermal expansion, unless its method names them.", "The starting structure is a measured one from the Crystallography Open Database, with 28 atoms in the primitive cell.", "The measured cell has been carried to the calculated one's setting, which needn't be its paper's.", "A method without structure_from relaxed the crystal itself. Its time sums all of its runs on this crystal, with any search of magnetic orders. A method with structure_from starts from that ground state, whose runs its time leaves out, and so does one with relaxed_again_from, which then relaxes the crystal by its own method. Runs on elements and free atoms, which many crystals share, are mostly left out too. Machines differ, so like runs' times can differ severalfold. K-points are counted before symmetry."], "measured": [{"quantity": "volume", "value": 13.71, "conditions": "at an unlisted temperature", "source": "Zeitschrift für anorganische und allgemeine Chemie, 1981; COD 2002284"}, {"quantity": "a", "value": 5.163, "conditions": "at an unlisted temperature", "source": "Zeitschrift für anorganische und allgemeine Chemie, 1981; COD 2002284"}, {"quantity": "b", "value": 8.816, "conditions": "at an unlisted temperature", "source": "Zeitschrift für anorganische und allgemeine Chemie, 1981; COD 2002284"}, {"quantity": "c", "value": 8.447, "conditions": "at an unlisted temperature", "source": "Zeitschrift für anorganische und allgemeine Chemie, 1981; COD 2002284"}, {"quantity": "β", "value": 93.42, "conditions": "at an unlisted temperature", "source": "Zeitschrift für anorganische und allgemeine Chemie, 1981; COD 2002284"}], "calculated": {"the local density approximation": [{"method": "LDA", "program": "our DFT code", "values": {"volume": 13.12, "a": 5.114, "b": 8.673, "c": 8.301, "β": 93.63}, "minus_measured": {"volume": -0.59, "a": -0.049, "b": -0.143, "c": -0.146, "β": 0.21}, "volume_above_measured_percent": -4.3, "vCPU_hours": 0.38, "longest_run": "Our DFT code, LDA single point with band energies (28 atoms, 36 k-points, bands at 66 k-points): 42 s on 16 vCPUs (Intel Xeon)"}], "GGAs": [{"method": "AM05", "program": "VASP 6.6.1", "values": {"volume": 13.8, "a": 5.175, "b": 8.835, "c": 8.468, "β": 93.59}, "minus_measured": {"volume": 0.09, "a": 0.012, "b": 0.019, "c": 0.021, "β": 0.17}, "volume_above_measured_percent": 0.7}, {"method": "BLYP", "program": "our DFT code", "values": {"volume": 14.51, "a": 5.245, "b": 8.999, "c": 8.621, "β": 93.54}, "minus_measured": {"volume": 0.8, "a": 0.082, "b": 0.183, "c": 0.174, "β": 0.12}, "volume_above_measured_percent": 5.8, "vCPU_hours": 0.29, "longest_run": "Our DFT code, BLYP single point (28 atoms, 108 k-points): 26 s on 16 vCPUs (Intel Xeon)"}, {"method": "PBE", "program": "VASP 6.6.1", "values": {"volume": 14.15, "a": 5.212, "b": 8.915, "c": 8.545, "β": 93.57}, "minus_measured": {"volume": 0.44, "a": 0.049, "b": 0.099, "c": 0.098, "β": 0.15}, "volume_above_measured_percent": 3.3}, {"method": "PBE", "program": "our DFT code", "values": {"volume": 14.14, "a": 5.21, "b": 8.913, "c": 8.541, "β": 93.55}, "minus_measured": {"volume": 0.43, "a": 0.047, "b": 0.097, "c": 0.094, "β": 0.13}, "volume_above_measured_percent": 3.1, "vCPU_hours": 0.3, "longest_run": "Our DFT code, PBE relaxation (28 atoms, 24 k-points, 6 steps): 24 s on 16 vCPUs (AMD EPYC)"}, {"method": "PBEsol", "program": "our DFT code", "values": {"volume": 13.62, "a": 5.162, "b": 8.793, "c": 8.421, "β": 93.6}, "minus_measured": {"volume": -0.09, "a": -0.001, "b": -0.023, "c": -0.026, "β": 0.18}, "volume_above_measured_percent": -0.6, "vCPU_hours": 0.26, "longest_run": "Our DFT code, PBEsol single point with band energies (28 atoms, 24 k-points, bands at 20 k-points): 20 s on 4 vCPUs (AMD EPYC)"}, {"method": "PBEsol", "program": "VASP 6.6.1", "values": {"volume": 13.65, "a": 5.167, "b": 8.799, "c": 8.426, "β": 93.6}, "minus_measured": {"volume": -0.06, "a": 0.004, "b": -0.017, "c": -0.021, "β": 0.18}, "volume_above_measured_percent": -0.4}, {"method": "revPBE", "program": "our DFT code", "values": {"volume": 14.52, "a": 5.246, "b": 9, "c": 8.629, "β": 93.53}, "minus_measured": {"volume": 0.81, "a": 0.083, "b": 0.184, "c": 0.182, "β": 0.11}, "volume_above_measured_percent": 5.9, "vCPU_hours": 0.25, "longest_run": "Our DFT code, revPBE single point with band energies (28 atoms, 24 k-points, bands at 20 k-points): 21 s on 4 vCPUs (AMD EPYC)"}, {"method": "RPBE", "program": "our DFT code", "values": {"volume": 14.64, "a": 5.258, "b": 9.027, "c": 8.654, "β": 93.52}, "minus_measured": {"volume": 0.93, "a": 0.095, "b": 0.211, "c": 0.207, "β": 0.1}, "volume_above_measured_percent": 6.8, "vCPU_hours": 0.45, "longest_run": "Our DFT code, RPBE single point with band energies (28 atoms, 24 k-points, bands at 67 k-points): 57 s on 16 vCPUs (Intel Xeon)"}], "GGAs with dispersion forces": [{"method": "BEEF-vdW", "program": "VASP 6.6.1", "values": {"volume": 14.3, "a": 5.233, "b": 8.951, "c": 8.563, "β": 93.53}, "minus_measured": {"volume": 0.59, "a": 0.07, "b": 0.135, "c": 0.116, "β": 0.11}, "volume_above_measured_percent": 4.3}, {"method": "optB86b-vdW", "program": "VASP 6.6.1", "values": {"volume": 13.74, "a": 5.19, "b": 8.817, "c": 8.423, "β": 93.59}, "minus_measured": {"volume": 0.03, "a": 0.027, "b": 0.001, "c": -0.024, "β": 0.17}, "volume_above_measured_percent": 0.2}, {"method": "optB88-vdW", "program": "VASP 6.6.1", "values": {"volume": 13.84, "a": 5.196, "b": 8.844, "c": 8.448, "β": 93.57}, "minus_measured": {"volume": 0.13, "a": 0.033, "b": 0.028, "c": 0.001, "β": 0.15}, "volume_above_measured_percent": 1.0}, {"method": "PBE+D3", "program": "our DFT code", "values": {"volume": 13.76, "a": 5.182, "b": 8.825, "c": 8.44, "β": 93.57}, "minus_measured": {"volume": 0.05, "a": 0.019, "b": 0.009, "c": -0.007, "β": 0.15}, "volume_above_measured_percent": 0.4, "vCPU_hours": 0.34, "longest_run": "Our DFT code, PBE+D3 single point with band energies (28 atoms, 24 k-points, bands at 66 k-points): 30 s on 16 vCPUs (Intel Xeon)"}, {"method": "rev-vdW-DF2", "program": "VASP 6.6.1", "values": {"volume": 13.8, "a": 5.193, "b": 8.833, "c": 8.44, "β": 93.59}, "minus_measured": {"volume": 0.09, "a": 0.03, "b": 0.017, "c": -0.007, "β": 0.17}, "volume_above_measured_percent": 0.7}, {"method": "revPBE+D3", "program": "our DFT code", "values": {"volume": 13.77, "a": 5.192, "b": 8.826, "c": 8.429, "β": 93.59}, "minus_measured": {"volume": 0.06, "a": 0.029, "b": 0.01, "c": -0.018, "β": 0.17}, "volume_above_measured_percent": 0.4, "vCPU_hours": 0.28, "longest_run": "Our DFT code, revPBE+D3 single point (28 atoms, 108 k-points): 26 s on 16 vCPUs (AMD EPYC)"}, {"method": "rVV10", "program": "VASP 6.6.1", "values": {"volume": 14.05, "a": 5.221, "b": 8.888, "c": 8.491, "β": 93.54}, "minus_measured": {"volume": 0.34, "a": 0.058, "b": 0.072, "c": 0.044, "β": 0.12}, "volume_above_measured_percent": 2.5}, {"method": "vdW-DF-cx", "program": "VASP 6.6.1", "values": {"volume": 13.71, "a": 5.182, "b": 8.813, "c": 8.421, "β": 93.57}, "minus_measured": {"volume": 0.0, "a": 0.019, "b": -0.003, "c": -0.026, "β": 0.15}, "volume_above_measured_percent": 0.0}, {"method": "vdW-DF2", "program": "VASP 6.6.1", "values": {"volume": 14.53, "a": 5.268, "b": 8.999, "c": 8.596, "β": 93.51}, "minus_measured": {"volume": 0.82, "a": 0.105, "b": 0.183, "c": 0.149, "β": 0.09}, "volume_above_measured_percent": 6.0}, {"method": "vdW-DF3-opt2", "program": "VASP 6.6.1", "values": {"volume": 13.72, "a": 5.186, "b": 8.813, "c": 8.42, "β": 93.6}, "minus_measured": {"volume": 0.01, "a": 0.023, "b": -0.003, "c": -0.027, "β": 0.18}, "volume_above_measured_percent": 0.1}], "meta-GGAs": [{"method": "LAK", "program": "VASP 6.6.1", "values": {"volume": 13.9, "a": 5.188, "b": 8.853, "c": 8.486, "β": 93.46}, "minus_measured": {"volume": 0.19, "a": 0.025, "b": 0.037, "c": 0.039, "β": 0.04}, "volume_above_measured_percent": 1.4}, {"method": "MS2", "program": "VASP 6.6.1", "values": {"volume": 13.66, "a": 5.162, "b": 8.797, "c": 8.437, "β": 93.51}, "minus_measured": {"volume": -0.05, "a": -0.001, "b": -0.019, "c": -0.01, "β": 0.09}, "volume_above_measured_percent": -0.4}, {"method": "revTPSS", "program": "VASP 6.6.1", "values": {"volume": 13.83, "a": 5.178, "b": 8.837, "c": 8.478, "β": 93.46}, "minus_measured": {"volume": 0.12, "a": 0.015, "b": 0.021, "c": 0.031, "β": 0.04}, "volume_above_measured_percent": 0.9}, {"method": "r²SCAN", "program": "our DFT code", "values": {"volume": 13.69, "a": 5.164, "b": 8.808, "c": 8.445, "β": 93.5}, "minus_measured": {"volume": -0.02, "a": 0.001, "b": -0.008, "c": -0.002, "β": 0.08}, "volume_above_measured_percent": -0.1, "vCPU_hours": 0.39, "longest_run": "Our DFT code, r²SCAN single point (28 atoms, 24 k-points, spin-polarised): 93 s on 4 vCPUs (AMD EPYC 7R43)"}, {"method": "r²SCAN", "program": "VASP 6.6.1", "values": {"volume": 13.7, "a": 5.164, "b": 8.807, "c": 8.448, "β": 93.51}, "minus_measured": {"volume": -0.01, "a": 0.001, "b": -0.009, "c": 0.001, "β": 0.09}, "volume_above_measured_percent": -0.1}, {"method": "r²SCAN", "program": "ABINIT 10.8.3", "values": {"volume": 13.7, "a": 5.164, "b": 8.809, "c": 8.447, "β": 93.52}, "minus_measured": {"volume": -0.01, "a": 0.001, "b": -0.007, "c": 0.0, "β": 0.1}, "volume_above_measured_percent": -0.1}, {"method": "r²SCAN+D3", "program": "our DFT code", "values": {"volume": 13.52, "a": 5.151, "b": 8.77, "c": 8.398, "β": 93.51}, "minus_measured": {"volume": -0.19, "a": -0.012, "b": -0.046, "c": -0.049, "β": 0.09}, "volume_above_measured_percent": -1.3, "vCPU_hours": 0.32, "longest_run": "Our DFT code, r²SCAN+D3 single point with band energies (28 atoms, 24 k-points, bands at 66 k-points): 19 s on 16 vCPUs (AMD EPYC)"}, {"method": "r²SCAN+D4", "program": "our DFT code", "values": {"volume": 13.57, "a": 5.153, "b": 8.782, "c": 8.412, "β": 93.5}, "minus_measured": {"volume": -0.14, "a": -0.01, "b": -0.034, "c": -0.035, "β": 0.08}, "volume_above_measured_percent": -1.0, "vCPU_hours": 0.37, "longest_run": "Our DFT code, r²SCAN+D4 single point with band energies (28 atoms, 24 k-points, bands at 66 k-points): 34 s on 16 vCPUs (AMD EPYC)"}, {"method": "r²SCAN+rVV10", "program": "our DFT code", "values": {"volume": 13.53, "a": 5.154, "b": 8.771, "c": 8.397, "β": 93.52}, "minus_measured": {"volume": -0.18, "a": -0.009, "b": -0.045, "c": -0.05, "β": 0.1}, "volume_above_measured_percent": -1.3, "vCPU_hours": 0.26, "longest_run": "Our DFT code, r²SCAN+rVV10 single point (28 atoms, 108 k-points): 38 s on 4 vCPUs (Intel Xeon 6975P-C)"}, {"method": "SCAN", "program": "VASP 6.6.1", "values": {"volume": 13.58, "a": 5.155, "b": 8.776, "c": 8.419, "β": 93.6}, "minus_measured": {"volume": -0.13, "a": -0.008, "b": -0.04, "c": -0.028, "β": 0.18}, "volume_above_measured_percent": -1.0}], "hybrid functionals": [{"method": "B3LYP", "program": "our DFT code", "values": {"volume": 14.08, "a": 5.195, "b": 8.907, "c": 8.538, "β": 93.53}, "minus_measured": {"volume": 0.37, "a": 0.032, "b": 0.091, "c": 0.091, "β": 0.11}, "volume_above_measured_percent": 2.7, "vCPU_hours": 0.84, "longest_run": "Our DFT code, r²SCAN single point (28 atoms, 24 k-points, spin-polarised): 93 s on 4 vCPUs (AMD EPYC 7R43)"}, {"method": "HSE06", "program": "our DFT code", "values": {"volume": 13.76, "a": 5.163, "b": 8.828, "c": 8.466, "β": 93.55}, "minus_measured": {"volume": 0.05, "a": 0.0, "b": 0.012, "c": 0.019, "β": 0.13}, "volume_above_measured_percent": 0.4, "vCPU_hours": 0.74, "H100_GPU_hours": 0.00092, "longest_run": "Our DFT code, r²SCAN single point (28 atoms, 24 k-points, spin-polarised): 93 s on 4 vCPUs (AMD EPYC 7R43)"}, {"method": "HSE06", "program": "VASP 6.6.1", "values": {"volume": 13.76, "a": 5.163, "b": 8.829, "c": 8.466, "β": 93.53}, "minus_measured": {"volume": 0.05, "a": 0.0, "b": 0.013, "c": 0.019, "β": 0.11}, "volume_above_measured_percent": 0.4}, {"method": "HSE06+D3", "program": "our DFT code", "values": {"volume": 13.3, "a": 5.13, "b": 8.721, "c": 8.342, "β": 93.59}, "minus_measured": {"volume": -0.41, "a": -0.033, "b": -0.095, "c": -0.105, "β": 0.17}, "volume_above_measured_percent": -2.9, "vCPU_hours": 0.84, "longest_run": "Our DFT code, HSE06+D3 relaxation (28 atoms, 12 k-points, 5 steps): 72 s on 16 vCPUs (Intel Xeon)"}, {"method": "HSEsol", "program": "our DFT code", "values": {"volume": 13.4, "a": 5.13, "b": 8.744, "c": 8.381, "β": 93.59}, "minus_measured": {"volume": -0.31, "a": -0.033, "b": -0.072, "c": -0.066, "β": 0.17}, "volume_above_measured_percent": -2.2, "vCPU_hours": 2.4, "longest_run": "Our DFT code, HSEsol relaxation (28 atoms, 12 k-points, 5 steps): 5.2 min on 16 vCPUs (Intel Xeon)"}, {"method": "PBE0", "program": "our DFT code", "values": {"volume": 13.74, "a": 5.162, "b": 8.825, "c": 8.462, "β": 93.55}, "minus_measured": {"volume": 0.03, "a": -0.001, "b": 0.009, "c": 0.015, "β": 0.13}, "volume_above_measured_percent": 0.2, "vCPU_hours": 0.78, "longest_run": "Our DFT code, r²SCAN single point (28 atoms, 24 k-points, spin-polarised): 93 s on 4 vCPUs (AMD EPYC 7R43)"}, {"method": "r²SCAN0", "program": "our DFT code", "values": {"volume": 13.5, "a": 5.137, "b": 8.766, "c": 8.407, "β": 93.49}, "minus_measured": {"volume": -0.21, "a": -0.026, "b": -0.05, "c": -0.04, "β": 0.07}, "volume_above_measured_percent": -1.5, "vCPU_hours": 0.83, "longest_run": "Our DFT code, r²SCAN single point (28 atoms, 24 k-points, spin-polarised): 93 s on 4 vCPUs (AMD EPYC 7R43)"}, {"method": "r²SCANh", "program": "our DFT code", "values": {"volume": 13.61, "a": 5.153, "b": 8.79, "c": 8.429, "β": 93.51}, "minus_measured": {"volume": -0.1, "a": -0.01, "b": -0.026, "c": -0.018, "β": 0.09}, "volume_above_measured_percent": -0.7, "vCPU_hours": 0.71, "longest_run": "Our DFT code, r²SCAN single point (28 atoms, 24 k-points, spin-polarised): 93 s on 4 vCPUs (AMD EPYC 7R43)"}]}, "without_a_value": [{"methods": ["r²SCAN-L in VASP"], "why": "Our set-up doesn't run it."}, {"methods": ["OFR2 in VASP"], "why": "Our set-up doesn't run it."}]}